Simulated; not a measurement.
{"formula": "Fe3P", "space_group": "I-4", "property": "magnetic order and moments", "units": {"net spin moment": "μB per formula unit"}, "notes": ["A real order can be non-collinear, or repeat over a longer distance than any of the few arrangements that are calculated.", "A measured moment includes the orbital part, which a calculation without spin–orbit coupling leaves out.", "A ground state's magnetic order is among collinear orders.", "A ground state's net spin moment is of the spins alone.", "A hybrid's magnetic order is among a few collinear orders from r²SCAN's search.", "The starting structure is a calculated one from the Materials Project, with 16 atoms in the primitive cell.", "The ground states with a U are in PBE+U (U = 3.5 eV on Fe).", "Each ground state has the lowest of a few collinear magnetic orders, which needn't be the real crystal's.", "A method without structure_from relaxed the crystal itself. Its time sums all of its runs on this crystal, with any search of magnetic orders. A method with structure_from starts from that ground state, whose runs its time leaves out, and so does one with relaxed_again_from, which then relaxes the crystal by its own method. Runs on elements and free atoms, which many crystals share, are mostly left out too. Machines differ, so like runs' times can differ severalfold. K-points are counted before symmetry."], "measured": [{"quantity": "magnetic order", "value": "ferromagnetic", "source": "quoted by Leitão et al., arXiv:1202.1173, 2012"}, {"quantity": "net moment", "value": 5.52, "conditions": "extrapolated to 0 K, from the saturation magnetisation, on bulk and powder samples", "source": "Meyer and Cadeville, Journal of the Physical Society of Japan, 1962"}], "calculated": {"the local density approximation": [{"method": "LDA", "program": "our DFT code", "values": {"magnetic order": "ferromagnetic", "net spin moment": 4.46}, "minus_measured": {"net spin moment": -1.06}, "vCPU_hours": 16, "longest_run": "Our DFT code, LDA single point (32 atoms, 96 k-points, spin-polarised, light settings): 9.4 min on 16 vCPUs (Intel Xeon)"}], "GGAs": [{"method": "AM05", "program": "VASP 6.6.1", "values": {"magnetic order": "ferromagnetic", "net spin moment": 5.15}, "minus_measured": {"net spin moment": -0.37}}, {"method": "BLYP", "program": "our DFT code", "values": {"magnetic order": "ferromagnetic", "net spin moment": 5.9}, "minus_measured": {"net spin moment": 0.38}, "vCPU_hours": 3.6, "longest_run": "Our DFT code, BLYP single point, with its SCF unconverged (16 atoms, 160 k-points, spin-polarised, light settings): 5.5 min on 4 vCPUs (AMD EPYC)"}, {"method": "PBE", "program": "our DFT code", "values": {"magnetic order": "ferromagnetic", "net spin moment": 5.65}, "minus_measured": {"net spin moment": 0.13}, "vCPU_hours": 32, "longest_run": "Our DFT code, PBE relaxation (32 atoms, 108 k-points, spin-polarised, 10 steps): 51 min on 32 vCPUs (AMD EPYC)"}, {"method": "PBEsol", "program": "our DFT code", "values": {"magnetic order": "ferromagnetic", "net spin moment": 5.2}, "minus_measured": {"net spin moment": -0.32}, "vCPU_hours": 14, "longest_run": "Our DFT code, PBEsol relaxation (32 atoms, 108 k-points, spin-polarised, 11 steps): 16 min on 16 vCPUs (Intel Xeon)"}, {"method": "revPBE", "program": "our DFT code", "values": {"magnetic order": "ferromagnetic", "net spin moment": 5.91}, "minus_measured": {"net spin moment": 0.39}, "vCPU_hours": 4.0, "longest_run": "Our DFT code, revPBE relaxation (32 atoms, 108 k-points, spin-polarised, 7 steps): 3.2 min on 16 vCPUs (Intel Xeon)"}, {"method": "RPBE", "program": "our DFT code", "values": {"magnetic order": "ferromagnetic", "net spin moment": 6.02}, "minus_measured": {"net spin moment": 0.5}, "vCPU_hours": 3.3, "longest_run": "Our DFT code, RPBE single point (16 atoms, 160 k-points, spin-polarised, light settings): 3.0 min on 16 vCPUs (Intel Xeon)"}], "GGAs with dispersion forces": [{"method": "BEEF-vdW", "program": "VASP 6.6.1", "values": {"magnetic order": "ferromagnetic", "net spin moment": 6.2}, "minus_measured": {"net spin moment": 0.68}}, {"method": "optB86b-vdW", "program": "VASP 6.6.1", "values": {"magnetic order": "ferromagnetic", "net spin moment": 5.5}, "minus_measured": {"net spin moment": -0.02}}, {"method": "optB88-vdW", "program": "VASP 6.6.1", "values": {"magnetic order": "ferromagnetic", "net spin moment": 5.6}, "minus_measured": {"net spin moment": 0.08}}, {"method": "PBE+D3", "program": "our DFT code", "values": {"magnetic order": "ferromagnetic", "net spin moment": 5.37}, "minus_measured": {"net spin moment": -0.15}, "vCPU_hours": 10, "longest_run": "Our DFT code, PBE+D3 single point (32 atoms, 90 k-points, spin-polarised, light settings): 9.2 min on 16 vCPUs (Intel Xeon)"}, {"method": "rev-vdW-DF2", "program": "VASP 6.6.1", "values": {"magnetic order": "ferromagnetic", "net spin moment": 5.46}, "minus_measured": {"net spin moment": -0.06}}, {"method": "revPBE+D3", "program": "our DFT code", "values": {"magnetic order": "ferromagnetic", "net spin moment": 5.37}, "minus_measured": {"net spin moment": -0.15}, "vCPU_hours": 8.8, "longest_run": "Our DFT code, revPBE+D3 single point (32 atoms, 90 k-points, spin-polarised, light settings): 5.9 min on 16 vCPUs (AMD EPYC)"}, {"method": "rVV10", "program": "VASP 6.6.1", "values": {"magnetic order": "ferromagnetic", "net spin moment": 5.48}, "minus_measured": {"net spin moment": -0.04}}, {"method": "vdW-DF-cx", "program": "VASP 6.6.1", "values": {"magnetic order": "ferromagnetic", "net spin moment": 5.39}, "minus_measured": {"net spin moment": -0.13}}, {"method": "vdW-DF2", "program": "VASP 6.6.1", "values": {"magnetic order": "ferromagnetic", "net spin moment": 5.95}, "minus_measured": {"net spin moment": 0.43}}, {"method": "vdW-DF3-opt2", "program": "VASP 6.6.1", "values": {"magnetic order": "ferromagnetic", "net spin moment": 5.41}, "minus_measured": {"net spin moment": -0.11}}], "meta-GGAs": [{"method": "LAK", "program": "VASP 6.6.1", "values": {"magnetic order": "ferromagnetic", "net spin moment": 8.49}, "minus_measured": {"net spin moment": 2.97}}, {"method": "MS2", "program": "VASP 6.6.1", "notes": ["In our tests on magnetic metals, MS2's runs in VASP on one structure settled in states up to 0.17 eV per atom apart."], "values": {"magnetic order": "ferromagnetic", "net spin moment": 5.99}, "minus_measured": {"net spin moment": 0.47}}, {"method": "OFR2", "program": "VASP 6.6.1", "values": {"magnetic order": "ferromagnetic", "net spin moment": 5.87}, "minus_measured": {"net spin moment": 0.35}}, {"method": "revTPSS", "program": "VASP 6.6.1", "values": {"magnetic order": "ferromagnetic", "net spin moment": 5.7}, "minus_measured": {"net spin moment": 0.18}}, {"method": "r²SCAN", "program": "our DFT code", "notes": ["In our tests r²SCAN made most magnetic metals' net moments too large, a few by over half. A weak moment can be several times too large, and even a large one may not be real."], "values": {"magnetic order": "ferromagnetic", "net spin moment": 6.96}, "minus_measured": {"net spin moment": 1.44}, "vCPU_hours": 2.5, "H100_GPU_hours": 0.0041, "longest_run": "Our DFT code, r²SCAN single point with band energies (16 atoms, 648 k-points, bands at 193 k-points, spin-polarised): 7.0 min on 4 vCPUs (Intel Xeon Platinum 8488C)"}, {"method": "r²SCAN", "program": "VASP 6.6.1", "notes": ["In our tests r²SCAN made most magnetic metals' net moments too large, a few by over half. A weak moment can be several times too large, and even a large one may not be real."], "values": {"magnetic order": "ferromagnetic", "net spin moment": 6.94}, "minus_measured": {"net spin moment": 1.42}}, {"method": "r²SCAN+D3", "program": "our DFT code", "notes": ["In our tests, without D3, r²SCAN made most magnetic metals' net moments too large, a few by over half. A weak moment can be several times too large, and even a large one may not be real."], "values": {"magnetic order": "ferromagnetic", "net spin moment": 6.87}, "minus_measured": {"net spin moment": 1.35}, "vCPU_hours": 4.7, "longest_run": "Our DFT code, r²SCAN+D3 relaxation (32 atoms, 108 k-points, spin-polarised, 10 steps): 2.6 min on 16 vCPUs (Intel Xeon)"}, {"method": "r²SCAN+D4", "program": "our DFT code", "notes": ["In our tests, without D4, r²SCAN made most magnetic metals' net moments too large, a few by over half. A weak moment can be several times too large, and even a large one may not be real."], "values": {"magnetic order": "ferromagnetic", "net spin moment": 6.91}, "minus_measured": {"net spin moment": 1.39}, "vCPU_hours": 4.3, "longest_run": "Our DFT code, r²SCAN+D4 relaxation (32 atoms, 108 k-points, spin-polarised, 10 steps): 2.4 min on 16 vCPUs (Intel Xeon)"}, {"method": "r²SCAN+rVV10", "program": "our DFT code", "notes": ["In our tests, without rVV10, r²SCAN made most magnetic metals' net moments too large, a few by over half. A weak moment can be several times too large, and even a large one may not be real."], "values": {"magnetic order": "ferromagnetic", "net spin moment": 6.91}, "minus_measured": {"net spin moment": 1.39}, "vCPU_hours": 5.4, "longest_run": "Our DFT code, r²SCAN+rVV10 relaxation (32 atoms, 108 k-points, spin-polarised, 10 steps): 4.0 min on 16 vCPUs (Intel Xeon)"}], "functionals with a Hubbard U": [{"method": "PBE+U", "program": "our DFT code", "qualified_as": {"net spin moment": "in its own antiferromagnetic order"}, "values": {"magnetic order": "antiferromagnetic", "net spin moment": 0.0}, "minus_measured": {"net spin moment": -5.52}, "vCPU_hours": 564, "longest_run": "Our DFT code, PBE+U relaxation (16 atoms, 180 k-points, spin-polarised, 14 steps): 68 min on 32 vCPUs (Intel Xeon)", "notes_on_the_results": {"notes": ["Its relaxed structure has space group P1."]}}], "hybrid functionals": [{"method": "B3LYP", "program": "our DFT code", "qualified_as": {"magnetic order": "undecided", "net spin moment": "in its own antiferromagnetic order"}, "notes": ["In a magnetic alloy or element, B3LYP has several states of the d orbitals, and one of lower symmetry may lie below this one. In our tests in HSE06 one did in four of eight such metals, by 0.04 to 0.21 eV per atom. Opposed spins can themselves lower the symmetry and reach such a state, so the difference between the two orders may be off by as much."], "values": {"magnetic order": "antiferromagnetic", "net spin moment": 0.0}, "minus_measured": {"net spin moment": -5.52}, "vCPU_hours": 215, "H100_GPU_hours": 0.0041, "longest_run": "Our DFT code, B3LYP relaxation (32 atoms, 48 k-points, spin-polarised, 8 steps): 3.1 h on 32 vCPUs (AMD EPYC)"}, {"method": "HSE06", "program": "our DFT code", "notes": ["In a magnetic alloy or element, HSE06 has several states of the d orbitals, and one of lower symmetry may lie below this one. In our tests in HSE06 one did in four of eight such metals, by 0.04 to 0.21 eV per atom. Opposed spins can themselves lower the symmetry and reach such a state, so the difference between the two orders may be off by as much."], "values": {"magnetic order": "ferromagnetic", "net spin moment": 8.93}, "minus_measured": {"net spin moment": 3.41}, "vCPU_hours": 159, "H100_GPU_hours": 0.0041, "longest_run": "Our DFT code, HSE06 relaxation (16 atoms, 96 k-points, spin-polarised, 14 steps): 2.2 h on 32 vCPUs (AMD EPYC)"}, {"method": "HSE06+D3", "program": "our DFT code", "qualified_as": {"magnetic order": "undecided"}, "notes": ["In a magnetic alloy or element, HSE06+D3 has several states of the d orbitals, and one of lower symmetry may lie below this one. In our tests in HSE06 one did in four of eight such metals, by 0.04 to 0.21 eV per atom. Opposed spins can themselves lower the symmetry and reach such a state, so the difference between the two orders may be off by as much."], "values": {"magnetic order": "ferromagnetic", "net spin moment": 8.04}, "minus_measured": {"net spin moment": 2.52}, "vCPU_hours": 69, "longest_run": "Our DFT code, HSE06+D3 relaxation (32 atoms, 48 k-points, spin-polarised, 6 steps): 64 min on 32 vCPUs (AMD EPYC)"}, {"method": "HSEsol", "program": "our DFT code", "qualified_as": {"magnetic order": "undecided"}, "notes": ["In a magnetic alloy or element, HSEsol has several states of the d orbitals, and one of lower symmetry may lie below this one. In our tests in HSE06 one did in four of eight such metals, by 0.04 to 0.21 eV per atom. Opposed spins can themselves lower the symmetry and reach such a state, so the difference between the two orders may be off by as much."], "values": {"magnetic order": "ferromagnetic", "net spin moment": 8.04}, "minus_measured": {"net spin moment": 2.52}, "vCPU_hours": 82, "H100_GPU_hours": 0.0041, "longest_run": "Our DFT code, HSEsol relaxation (32 atoms, 48 k-points, spin-polarised, 5 steps): 91 min on 32 vCPUs (Intel Xeon)"}, {"method": "PBE0", "program": "our DFT code", "qualified_as": {"magnetic order": "its energy against the other sort of order wasn't established"}, "values": {"magnetic order": "ferromagnetic", "net spin moment": 8.95}, "minus_measured": {"net spin moment": 3.43}, "vCPU_hours": 309, "H100_GPU_hours": 0.0041, "longest_run": "Our DFT code, PBE0 single point (32 atoms, 48 k-points, spin-polarised): 1.8 h on 32 vCPUs (Intel Xeon)"}, {"method": "r²SCAN0", "program": "our DFT code", "notes": ["In a magnetic alloy or element, r²SCAN0 has several states of the d orbitals, and one of lower symmetry may lie below this one. In our tests in HSE06 one did in four of eight such metals, by 0.04 to 0.21 eV per atom. Opposed spins can themselves lower the symmetry and reach such a state, so the difference between the two orders may be off by as much."], "values": {"magnetic order": "ferromagnetic", "net spin moment": 9.3}, "minus_measured": {"net spin moment": 3.78}, "vCPU_hours": 258, "H100_GPU_hours": 0.0041, "longest_run": "Our DFT code, r²SCAN0 relaxation (32 atoms, 48 k-points, spin-polarised, 8 steps): 3.6 h on 32 vCPUs (AMD EPYC)"}, {"method": "r²SCANh", "program": "our DFT code", "qualified_as": {"magnetic order": "undecided"}, "notes": ["In a magnetic alloy or element, r²SCANh has several states of the d orbitals, and one of lower symmetry may lie below this one. In our tests in HSE06 one did in four of eight such metals, by 0.04 to 0.21 eV per atom. Opposed spins can themselves lower the symmetry and reach such a state, so the difference between the two orders may be off by as much."], "values": {"magnetic order": "ferromagnetic", "net spin moment": 7.86}, "minus_measured": {"net spin moment": 2.34}, "vCPU_hours": 63, "H100_GPU_hours": 0.0041, "longest_run": "Our DFT code, r²SCANh relaxation (32 atoms, 48 k-points, spin-polarised, 6 steps): 48 min on 32 vCPUs (AMD EPYC)"}]}, "without_a_value": [{"methods": ["SCAN in VASP"], "why": "Our set-up doesn't run it."}]}